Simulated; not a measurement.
{"formula": "KCl", "space_group": "Fm-3m", "property": "thermal expansion", "units": {"linear thermal expansion": "10⁻⁶/K"}, "notes": ["The starting structure is a measured one from the Crystallography Open Database, with 2 atoms in the primitive cell.", "A method without structure_from relaxed the crystal itself. Its time sums all of its runs on this crystal, with any search of magnetic orders. A method with structure_from starts from that ground state, whose runs its time leaves out, and so does one with relaxed_again_from, which then relaxes the crystal by its own method. Runs on elements and free atoms, which many crystals share, are mostly left out too. Machines differ, so like runs' times can differ severalfold. K-points are counted before symmetry."], "notes_on_several_methods": [{"methods": "all", "note": "This first-order formula was chosen here over the full quasi-harmonic one because it matched measured expansions better, and this crystal may have been among those compared."}], "measured": [{"quantity": "linear thermal expansion", "value": 37.1, "conditions": "at room temperature", "source": "quoted by Li, Journal of Physical and Chemical Reference Data, 1976"}, {"quantity": "Grüneisen parameter", "value": 1.44, "conditions": "at about 298 K", "source": "quoted by Hofmeister, Materials, 2021"}], "calculated": {"learned potentials": [{"method": "PET-MAD, quasi-harmonic to first order, on a structure that the potential relaxed and DFT didn't, at 300 K", "program": "the learned potential PET-MAD", "relaxed_again_from": "r²SCAN+rVV10", "calculation": "quasi-harmonic phonons in a learned potential", "values": {"linear thermal expansion": 35.0, "Grüneisen parameter": 1.48}, "minus_measured": {"linear thermal expansion": -2.1, "Grüneisen parameter": 0.04}, "vCPU_hours": 0.064, "longest_run": "The learned potential PET-MAD, relaxation, and quasi-harmonic phonons in supercells (2-atom unit cell): 42 s on 4 vCPUs (AMD EPYC)"}, {"method": "PET-OMAD, quasi-harmonic to first order, on a structure that the potential relaxed and DFT didn't, at 300 K", "program": "the learned potential PET-OMAD", "relaxed_again_from": "r²SCAN+rVV10", "calculation": "quasi-harmonic phonons in a learned potential", "values": {"linear thermal expansion": 40.2, "Grüneisen parameter": 1.59}, "minus_measured": {"linear thermal expansion": 3.1, "Grüneisen parameter": 0.15}, "vCPU_hours": 0.054, "longest_run": "The learned potential PET-OMAD, relaxation, and quasi-harmonic phonons in supercells (2-atom unit cell): 38 s on 4 vCPUs (AMD EPYC)"}, {"method": "PET-OMat, quasi-harmonic to first order, on a structure that the potential relaxed and DFT didn't, at 300 K", "program": "the learned potential PET-OMat", "relaxed_again_from": "r²SCAN+rVV10", "calculation": "quasi-harmonic phonons in a learned potential", "values": {"linear thermal expansion": 43.6, "Grüneisen parameter": 1.61}, "minus_measured": {"linear thermal expansion": 6.5, "Grüneisen parameter": 0.17}, "vCPU_hours": 0.056, "longest_run": "The learned potential PET-OMat, relaxation, and quasi-harmonic phonons in supercells (2-atom unit cell): 38 s on 4 vCPUs (AMD EPYC)"}], "GGAs": [{"method": "PBEsol, quasi-harmonic to first order, at 300 K, on the crystal relaxed again in that", "program": "The DFT code; the learned potential PET-OMAD; the learned potential PET-MAD; the learned potential PET-OMat", "relaxed_again_from": "r²SCAN+rVV10", "calculation": "quasi-harmonic phonons", "notes": ["Learned potentials only chose its wavevectors and screened its stability."], "values": {"linear thermal expansion": 39.4, "Grüneisen parameter": 1.59}, "minus_measured": {"linear thermal expansion": 2.3, "Grüneisen parameter": 0.15}, "vCPU_hours": 0.22, "longest_run": "PBEsol single point (8 atoms, 45 k-points): 11 s on 4 vCPUs (Intel Xeon)"}], "meta-GGAs": [{"method": "r²SCAN+rVV10, quasi-harmonic to first order, at 300 K", "program": "The DFT code; the learned potential PET-OMAD; the learned potential PET-MAD; the learned potential PET-OMat", "structure_from": "r²SCAN+rVV10", "calculation": "quasi-harmonic phonons", "notes": ["Learned potentials only chose its wavevectors and screened its stability."], "values": {"linear thermal expansion": 32.7, "Grüneisen parameter": 1.51}, "minus_measured": {"linear thermal expansion": -4.4, "Grüneisen parameter": 0.07}, "vCPU_hours": 8.0, "longest_run": "r²SCAN+rVV10 single point (12 atoms, 30 k-points): 6.9 min on 4 vCPUs (Intel Xeon)"}]}}